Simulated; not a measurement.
{"formula": "LuFeO3", "space_group": "Pnma", "property": "cell", "units": {"volume": "Å³ per atom", "a": "Å", "b": "Å", "c": "Å"}, "notes": ["The measured volume is a single paper's, mostly at room temperature, and other papers' can differ from it by 1 or 2%.", "A calculated cell leaves out zero-point and thermal expansion, unless its method names them.", "The starting structure is a measured one from the Crystallography Open Database, with 20 atoms in the primitive cell.", "The ground states with a U are in r²SCAN+U (U = 2.5 eV on Fe) and PBE+U (U = 3.5 eV on Fe).", "Each ground state has the lowest of a few collinear magnetic orders, which needn't be the real crystal's.", "A method without structure_from relaxed the crystal itself. Its time sums all of its runs on this crystal, with any search of magnetic orders. A method with structure_from starts from that ground state, whose runs its time leaves out, and so does one with relaxed_again_from, which then relaxes the crystal by its own method. Runs on elements and free atoms, which many crystals share, are mostly left out too. Machines differ, so like runs' times can differ severalfold. K-points are counted before symmetry."], "measured": [{"quantity": "volume", "value": 10.94, "conditions": "at an unlisted temperature", "source": "Marezio et al., Acta Crystallographica B 26, 2008, 1970; COD 2107090"}, {"quantity": "a", "value": 5.547, "conditions": "at an unlisted temperature", "source": "Marezio et al., Acta Crystallographica B 26, 2008, 1970; COD 2107090"}, {"quantity": "b", "value": 7.565, "conditions": "at an unlisted temperature", "source": "Marezio et al., Acta Crystallographica B 26, 2008, 1970; COD 2107090"}, {"quantity": "c", "value": 5.213, "conditions": "at an unlisted temperature", "source": "Marezio et al., Acta Crystallographica B 26, 2008, 1970; COD 2107090"}], "calculated": {"the local density approximation": [{"method": "LDA", "program": "our DFT code", "notes": ["The ground state's runs didn't search the filling of the open d or f shell, so a state of lower energy, perhaps with a gap, may have been missed."], "values": {"volume": 9.51, "a": 5.41, "b": 7.145, "c": 4.923}, "minus_measured": {"volume": -1.43, "a": -0.137, "b": -0.42, "c": -0.29}, "volume_above_measured_percent": -13.0, "magnetic_order": "ferromagnetic", "vCPU_hours": 4.9, "longest_run": "Our DFT code, LDA single point (40 atoms, 256 k-points, spin-polarised): 1.9 min on 16 vCPUs (AMD EPYC)"}], "GGAs": [{"method": "AM05", "program": "VASP 6.6.1", "values": {"volume": 10.75, "a": 5.565, "b": 7.501, "c": 5.148}, "minus_measured": {"volume": -0.19, "a": 0.018, "b": -0.064, "c": -0.065}, "volume_above_measured_percent": -1.8, "magnetic_order": "antiferromagnetic"}, {"method": "BLYP", "program": "our DFT code", "values": {"volume": 11.52, "a": 5.639, "b": 7.753, "c": 5.269}, "minus_measured": {"volume": 0.58, "a": 0.092, "b": 0.188, "c": 0.056}, "volume_above_measured_percent": 5.3, "magnetic_order": "antiferromagnetic", "vCPU_hours": 4.1, "longest_run": "Our DFT code, BLYP relaxation (40 atoms, 100 k-points, spin-polarised, 11 steps): 2.6 min on 16 vCPUs (AMD EPYC)"}, {"method": "PBE", "program": "VASP 6.6.1", "values": {"volume": 11.18, "a": 5.613, "b": 7.633, "c": 5.222}, "minus_measured": {"volume": 0.24, "a": 0.066, "b": 0.068, "c": 0.009}, "volume_above_measured_percent": 2.3, "magnetic_order": "antiferromagnetic"}, {"method": "PBE", "program": "our DFT code", "values": {"volume": 11.14, "a": 5.601, "b": 7.632, "c": 5.212}, "minus_measured": {"volume": 0.2, "a": 0.054, "b": 0.067, "c": -0.001}, "volume_above_measured_percent": 1.8, "magnetic_order": "antiferromagnetic", "vCPU_hours": 3.1, "longest_run": "Our DFT code, PBE relaxation (20 atoms, 200 k-points, spin-polarised, 9 steps): 65 s on 16 vCPUs (Intel Xeon)"}, {"method": "PBEsol", "program": "our DFT code", "values": {"volume": 10.66, "a": 5.552, "b": 7.482, "c": 5.132}, "minus_measured": {"volume": -0.28, "a": 0.005, "b": -0.083, "c": -0.081}, "volume_above_measured_percent": -2.5, "magnetic_order": "antiferromagnetic", "vCPU_hours": 5.7, "longest_run": "Our DFT code, PBEsol relaxation (40 atoms, 96 k-points, spin-polarised, 8 steps): 2.3 min on 16 vCPUs (AMD EPYC)"}, {"method": "PBEsol", "program": "VASP 6.6.1", "values": {"volume": 10.71, "a": 5.566, "b": 7.485, "c": 5.144}, "minus_measured": {"volume": -0.23, "a": 0.019, "b": -0.08, "c": -0.069}, "volume_above_measured_percent": -2.1, "magnetic_order": "antiferromagnetic"}, {"method": "revPBE", "program": "our DFT code", "values": {"volume": 11.4, "a": 5.626, "b": 7.717, "c": 5.253}, "minus_measured": {"volume": 0.46, "a": 0.079, "b": 0.152, "c": 0.04}, "volume_above_measured_percent": 4.2, "magnetic_order": "antiferromagnetic", "vCPU_hours": 2.9, "longest_run": "Our DFT code, revPBE relaxation (20 atoms, 420 k-points, spin-polarised, 5 steps): 49 s on 16 vCPUs (AMD EPYC)"}, {"method": "RPBE", "program": "our DFT code", "values": {"volume": 11.5, "a": 5.635, "b": 7.748, "c": 5.268}, "minus_measured": {"volume": 0.56, "a": 0.088, "b": 0.183, "c": 0.055}, "volume_above_measured_percent": 5.1, "magnetic_order": "antiferromagnetic", "vCPU_hours": 2.4, "longest_run": "Our DFT code, RPBE single point (40 atoms, 50 k-points, spin-polarised, light settings): 42 s on 16 vCPUs (AMD EPYC)"}], "GGAs with dispersion forces": [{"method": "BEEF-vdW", "program": "VASP 6.6.1", "values": {"volume": 11.35, "a": 5.62, "b": 7.69, "c": 5.253}, "minus_measured": {"volume": 0.41, "a": 0.073, "b": 0.125, "c": 0.04}, "volume_above_measured_percent": 3.8, "magnetic_order": "antiferromagnetic"}, {"method": "optB86b-vdW", "program": "VASP 6.6.1", "values": {"volume": 10.88, "a": 5.589, "b": 7.531, "c": 5.172}, "minus_measured": {"volume": -0.06, "a": 0.042, "b": -0.034, "c": -0.041}, "volume_above_measured_percent": -0.5, "magnetic_order": "antiferromagnetic"}, {"method": "optB88-vdW", "program": "VASP 6.6.1", "values": {"volume": 11.0, "a": 5.602, "b": 7.566, "c": 5.193}, "minus_measured": {"volume": 0.06, "a": 0.055, "b": 0.001, "c": -0.02}, "volume_above_measured_percent": 0.6, "magnetic_order": "antiferromagnetic"}, {"method": "PBE+D3", "program": "our DFT code", "values": {"volume": 10.93, "a": 5.583, "b": 7.561, "c": 5.18}, "minus_measured": {"volume": -0.01, "a": 0.036, "b": -0.004, "c": -0.033}, "volume_above_measured_percent": 0.0, "magnetic_order": "antiferromagnetic", "vCPU_hours": 4.0, "longest_run": "Our DFT code, PBE+D3 relaxation (20 atoms, 200 k-points, spin-polarised, 12 steps): 2.8 min on 16 vCPUs (AMD EPYC)"}, {"method": "rev-vdW-DF2", "program": "VASP 6.6.1", "values": {"volume": 10.91, "a": 5.592, "b": 7.539, "c": 5.176}, "minus_measured": {"volume": -0.03, "a": 0.045, "b": -0.026, "c": -0.037}, "volume_above_measured_percent": -0.2, "magnetic_order": "antiferromagnetic"}, {"method": "revPBE+D3", "program": "our DFT code", "values": {"volume": 10.99, "a": 5.588, "b": 7.58, "c": 5.19}, "minus_measured": {"volume": 0.05, "a": 0.041, "b": 0.015, "c": -0.023}, "volume_above_measured_percent": 0.5, "magnetic_order": "antiferromagnetic", "vCPU_hours": 3.3, "longest_run": "Our DFT code, revPBE+D3 single point (20 atoms, 96 k-points, spin-polarised, light settings): 50 s on 4 vCPUs (Intel Xeon)"}, {"method": "rVV10", "program": "VASP 6.6.1", "values": {"volume": 11.27, "a": 5.644, "b": 7.624, "c": 5.238}, "minus_measured": {"volume": 0.33, "a": 0.097, "b": 0.059, "c": 0.025}, "volume_above_measured_percent": 3.0, "magnetic_order": "antiferromagnetic"}, {"method": "vdW-DF-cx", "program": "VASP 6.6.1", "values": {"volume": 10.77, "a": 5.575, "b": 7.502, "c": 5.153}, "minus_measured": {"volume": -0.17, "a": 0.028, "b": -0.063, "c": -0.06}, "volume_above_measured_percent": -1.5, "magnetic_order": "antiferromagnetic"}, {"method": "vdW-DF2", "program": "VASP 6.6.1", "values": {"volume": 11.76, "a": 5.692, "b": 7.78, "c": 5.311}, "minus_measured": {"volume": 0.82, "a": 0.145, "b": 0.215, "c": 0.098}, "volume_above_measured_percent": 7.5, "magnetic_order": "antiferromagnetic"}, {"method": "vdW-DF3-opt2", "program": "VASP 6.6.1", "values": {"volume": 10.86, "a": 5.588, "b": 7.522, "c": 5.168}, "minus_measured": {"volume": -0.08, "a": 0.041, "b": -0.043, "c": -0.045}, "volume_above_measured_percent": -0.7, "magnetic_order": "antiferromagnetic"}], "meta-GGAs": [{"method": "LAK", "program": "VASP 6.6.1", "values": {"volume": 11.21, "a": 5.6, "b": 7.636, "c": 5.241}, "minus_measured": {"volume": 0.27, "a": 0.053, "b": 0.071, "c": 0.028}, "volume_above_measured_percent": 2.4, "magnetic_order": "antiferromagnetic"}, {"method": "r²SCAN", "program": "our DFT code", "values": {"volume": 10.89, "a": 5.552, "b": 7.56, "c": 5.187}, "minus_measured": {"volume": -0.05, "a": 0.005, "b": -0.005, "c": -0.026}, "volume_above_measured_percent": -0.5, "magnetic_order": "antiferromagnetic", "vCPU_hours": 2.2, "longest_run": "Our DFT code, r²SCAN single point with band energies (20 atoms, 200 k-points, bands at 101 k-points, spin-polarised): 64 s on 16 vCPUs (Intel Xeon)"}, {"method": "r²SCAN", "program": "VASP 6.6.1", "values": {"volume": 10.92, "a": 5.564, "b": 7.556, "c": 5.195}, "minus_measured": {"volume": -0.02, "a": 0.017, "b": -0.009, "c": -0.018}, "volume_above_measured_percent": -0.2, "magnetic_order": "antiferromagnetic"}, {"method": "r²SCAN+D3", "program": "our DFT code", "values": {"volume": 10.8, "a": 5.543, "b": 7.533, "c": 5.173}, "minus_measured": {"volume": -0.14, "a": -0.004, "b": -0.032, "c": -0.04}, "volume_above_measured_percent": -1.3, "magnetic_order": "antiferromagnetic", "vCPU_hours": 1.8, "longest_run": "Our DFT code, r²SCAN+D3 single point with band energies (20 atoms, 200 k-points, bands at 101 k-points, spin-polarised): 40 s on 16 vCPUs (AMD EPYC)"}, {"method": "r²SCAN+D4", "program": "our DFT code", "values": {"volume": 10.82, "a": 5.544, "b": 7.541, "c": 5.176}, "minus_measured": {"volume": -0.12, "a": -0.003, "b": -0.024, "c": -0.037}, "volume_above_measured_percent": -1.1, "magnetic_order": "antiferromagnetic", "vCPU_hours": 1.8, "longest_run": "Our DFT code, r²SCAN+D4 single point (40 atoms, 32 k-points, spin-polarised, light settings): 33 s on 16 vCPUs (AMD EPYC)"}, {"method": "r²SCAN+rVV10", "program": "our DFT code", "values": {"volume": 10.79, "a": 5.544, "b": 7.526, "c": 5.17}, "minus_measured": {"volume": -0.15, "a": -0.003, "b": -0.039, "c": -0.043}, "volume_above_measured_percent": -1.4, "magnetic_order": "antiferromagnetic", "vCPU_hours": 1.8, "longest_run": "Our DFT code, r²SCAN+rVV10 single point with band energies (20 atoms, 200 k-points, bands at 101 k-points, spin-polarised): 35 s on 16 vCPUs (AMD EPYC)"}], "functionals with a Hubbard U": [{"method": "PBE+U", "program": "our DFT code", "values": {"volume": 11.3, "a": 5.597, "b": 7.692, "c": 5.252}, "minus_measured": {"volume": 0.36, "a": 0.05, "b": 0.127, "c": 0.039}, "volume_above_measured_percent": 3.3, "magnetic_order": "antiferromagnetic", "vCPU_hours": 1.8, "longest_run": "Our DFT code, PBE+U single point (40 atoms, 32 k-points, spin-polarised, light settings): 62 s on 4 vCPUs (Intel Xeon)"}, {"method": "r²SCAN+U", "program": "our DFT code", "values": {"volume": 10.96, "a": 5.553, "b": 7.588, "c": 5.204}, "minus_measured": {"volume": 0.02, "a": 0.006, "b": 0.023, "c": -0.009}, "volume_above_measured_percent": 0.2, "magnetic_order": "antiferromagnetic", "vCPU_hours": 2.1, "longest_run": "Our DFT code, r²SCAN+U relaxation (20 atoms, 200 k-points, spin-polarised, 10 steps): 77 s on 16 vCPUs (AMD EPYC)"}], "hybrid functionals": [{"method": "B3LYP", "program": "our DFT code", "values": {"volume": 11.25, "a": 5.583, "b": 7.669, "c": 5.253}, "minus_measured": {"volume": 0.31, "a": 0.036, "b": 0.104, "c": 0.04}, "volume_above_measured_percent": 2.8, "magnetic_order": "antiferromagnetic", "vCPU_hours": 4.9, "longest_run": "Our DFT code, B3LYP single point (20 atoms, 24 k-points, spin-polarised): 2.2 min on 16 vCPUs (AMD EPYC)"}, {"method": "HSE06", "program": "our DFT code", "values": {"volume": 10.95, "a": 5.543, "b": 7.586, "c": 5.209}, "minus_measured": {"volume": 0.01, "a": -0.004, "b": 0.021, "c": -0.004}, "volume_above_measured_percent": 0.1, "magnetic_order": "antiferromagnetic", "vCPU_hours": 7.1, "longest_run": "Our DFT code, HSE06 single point (20 atoms, 24 k-points, spin-polarised): 7.2 min on 16 vCPUs (AMD EPYC)"}, {"method": "HSE06+D3", "program": "our DFT code", "values": {"volume": 10.73, "a": 5.519, "b": 7.518, "c": 5.173}, "minus_measured": {"volume": -0.21, "a": -0.028, "b": -0.047, "c": -0.04}, "volume_above_measured_percent": -1.9, "magnetic_order": "antiferromagnetic", "vCPU_hours": 4.6, "longest_run": "Our DFT code, HSE06+D3 single point (20 atoms, 24 k-points, spin-polarised): 2.6 min on 16 vCPUs (AMD EPYC)"}, {"method": "HSEsol", "program": "our DFT code", "values": {"volume": 10.67, "a": 5.508, "b": 7.503, "c": 5.162}, "minus_measured": {"volume": -0.27, "a": -0.039, "b": -0.062, "c": -0.051}, "volume_above_measured_percent": -2.5, "magnetic_order": "antiferromagnetic", "vCPU_hours": 9.2, "longest_run": "Our DFT code, HSEsol relaxation (20 atoms, 24 k-points, spin-polarised, 6 steps): 7.6 min on 16 vCPUs (AMD EPYC)"}, {"method": "PBE0", "program": "our DFT code", "values": {"volume": 10.95, "a": 5.543, "b": 7.584, "c": 5.209}, "minus_measured": {"volume": 0.01, "a": -0.004, "b": 0.019, "c": -0.004}, "volume_above_measured_percent": 0.1, "magnetic_order": "antiferromagnetic", "vCPU_hours": 4.8, "longest_run": "Our DFT code, PBE0 relaxation (20 atoms, 24 k-points, spin-polarised, 5 steps): 2.1 min on 16 vCPUs (AMD EPYC)"}, {"method": "r²SCAN0", "program": "our DFT code", "values": {"volume": 10.8, "a": 5.523, "b": 7.539, "c": 5.188}, "minus_measured": {"volume": -0.14, "a": -0.024, "b": -0.026, "c": -0.025}, "volume_above_measured_percent": -1.2, "magnetic_order": "antiferromagnetic", "vCPU_hours": 6.1, "longest_run": "Our DFT code, r²SCAN0 single point (20 atoms, 24 k-points, spin-polarised): 4.5 min on 16 vCPUs (Intel Xeon)"}, {"method": "r²SCANh", "program": "our DFT code", "values": {"volume": 10.86, "a": 5.539, "b": 7.553, "c": 5.189}, "minus_measured": {"volume": -0.08, "a": -0.008, "b": -0.012, "c": -0.024}, "volume_above_measured_percent": -0.8, "magnetic_order": "antiferromagnetic", "vCPU_hours": 4.8, "longest_run": "Our DFT code, r²SCANh single point (20 atoms, 24 k-points, spin-polarised): 3.2 min on 16 vCPUs (AMD EPYC)"}]}, "without_a_value": [{"methods": ["r²SCAN in ABINIT"]}, {"methods": ["SCAN in VASP"], "why": "Our set-up doesn't run it."}, {"methods": ["revTPSS in VASP"], "why": "Our set-up doesn't run it."}, {"methods": ["r²SCAN-L in VASP"], "why": "Our set-up doesn't run it."}, {"methods": ["OFR2 in VASP"], "why": "Our set-up doesn't run it."}]}